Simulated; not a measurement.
{"formula": "GdSi", "space_group": "Pnma", "property": "magnetic order and moments", "units": {}, "notes": ["A real order can be non-collinear, or repeat over a longer distance than any of the few arrangements that are calculated.", "A calculated order is given here only by its sort, so an antiferromagnetic one may have another pattern than the measured one.", "The measured volume is a single paper's, mostly at room temperature, and other papers' can differ from it by 1 or 2%.", "The starting structure is a measured one from the Crystallography Open Database, with 8 atoms in the primitive cell.", "Each ground state has the lowest of a few collinear magnetic orders, which needn't be the real crystal's.", "A method without structure_from relaxed the crystal itself. Its time sums all of its runs on this crystal, with any search of magnetic orders. A method with structure_from starts from that ground state, whose runs its time leaves out, and so does one with relaxed_again_from, which then relaxes the crystal by its own method. Runs on elements and free atoms, which many crystals share, are mostly left out too. Machines differ, so like runs' times can differ severalfold. K-points are counted before symmetry."], "measured": [{"quantity": "magnetic order", "value": "antiferromagnetic", "conditions": "by magnetisation measurements, on a single crystal, at low temperature", "source": "Li et al., arXiv:1502.00774, 2015"}], "calculated": {"the local density approximation": [{"method": "LDA, among collinear orders", "program": "our DFT code", "qualified_as": {"magnetic order": "undecided"}, "values": {"magnetic order": "antiferromagnetic"}, "volume_above_measured_percent": -5.0, "vCPU_hours": 1.0, "longest_run": "Our DFT code, LDA single point (8 atoms, 560 k-points, spin-polarised): 34 s on 4 vCPUs (Intel Xeon)"}], "GGAs": [{"method": "AM05, among collinear orders", "program": "VASP 6.6.1", "qualified_as": {"magnetic order": "undecided"}, "values": {"magnetic order": "antiferromagnetic"}, "volume_above_measured_percent": -2.5}, {"method": "BLYP, among collinear orders", "program": "our DFT code", "values": {"magnetic order": "antiferromagnetic"}, "volume_above_measured_percent": 5.9, "vCPU_hours": 1.5, "longest_run": "Our DFT code, BLYP single point with band energies (16 atoms, 250 k-points, bands at 192 k-points, spin-polarised): 94 s on 16 vCPUs (Intel Xeon)"}, {"method": "PBE, among collinear orders", "program": "VASP 6.6.1", "values": {"magnetic order": "antiferromagnetic"}, "volume_above_measured_percent": 1.2}, {"method": "PBE, among collinear orders", "program": "our DFT code", "values": {"magnetic order": "antiferromagnetic"}, "volume_above_measured_percent": 1.0, "vCPU_hours": 1.5, "longest_run": "Our DFT code, PBE single point with band energies (16 atoms, 250 k-points, bands at 192 k-points, spin-polarised): 77 s on 16 vCPUs (Intel Xeon)"}, {"method": "PBEsol, among collinear orders", "program": "our DFT code", "values": {"magnetic order": "antiferromagnetic"}, "volume_above_measured_percent": -2.6, "vCPU_hours": 0.87, "longest_run": "Our DFT code, PBEsol single point (8 atoms, 560 k-points, spin-polarised): 35 s on 4 vCPUs (Intel Xeon)"}, {"method": "PBEsol, among collinear orders", "program": "VASP 6.6.1", "qualified_as": {"magnetic order": "undecided"}, "values": {"magnetic order": "antiferromagnetic"}, "volume_above_measured_percent": -2.4}, {"method": "revPBE, among collinear orders", "program": "our DFT code", "values": {"magnetic order": "antiferromagnetic"}, "volume_above_measured_percent": 2.8, "vCPU_hours": 1.3, "longest_run": "Our DFT code, revPBE single point (16 atoms, 250 k-points, spin-polarised): 67 s on 16 vCPUs (Intel Xeon)"}, {"method": "RPBE, among collinear orders", "program": "our DFT code", "values": {"magnetic order": "antiferromagnetic"}, "volume_above_measured_percent": 3.5, "vCPU_hours": 1.3, "longest_run": "Our DFT code, RPBE single point (16 atoms, 250 k-points, spin-polarised): 61 s on 16 vCPUs (Intel Xeon)"}], "GGAs with dispersion forces": [{"method": "BEEF-vdW, among collinear orders", "program": "VASP 6.6.1", "values": {"magnetic order": "antiferromagnetic"}, "volume_above_measured_percent": 1.6}, {"method": "optB86b-vdW, among collinear orders", "program": "VASP 6.6.1", "values": {"magnetic order": "antiferromagnetic"}, "volume_above_measured_percent": -0.4}, {"method": "optB88-vdW, among collinear orders", "program": "VASP 6.6.1", "values": {"magnetic order": "antiferromagnetic"}, "volume_above_measured_percent": 1.2}, {"method": "PBE+D3, among collinear orders", "program": "our DFT code", "values": {"magnetic order": "antiferromagnetic"}, "volume_above_measured_percent": -2.9, "vCPU_hours": 0.94, "longest_run": "Our DFT code, PBE+D3 single point with band energies (16 atoms, 280 k-points, bands at 172 k-points, spin-polarised): 48 s on 16 vCPUs (Intel Xeon)"}, {"method": "rev-vdW-DF2, among collinear orders", "program": "VASP 6.6.1", "values": {"magnetic order": "antiferromagnetic"}, "volume_above_measured_percent": -0.2}, {"method": "revPBE+D3, among collinear orders", "program": "our DFT code", "values": {"magnetic order": "antiferromagnetic"}, "volume_above_measured_percent": -4.5, "vCPU_hours": 1.2, "longest_run": "Our DFT code, revPBE+D3 single point with band energies (16 atoms, 280 k-points, bands at 172 k-points, spin-polarised): 67 s on 16 vCPUs (Intel Xeon)"}, {"method": "rVV10, among collinear orders", "program": "VASP 6.6.1", "values": {"magnetic order": "antiferromagnetic"}, "volume_above_measured_percent": 1.9}, {"method": "vdW-DF-cx, among collinear orders", "program": "VASP 6.6.1", "values": {"magnetic order": "antiferromagnetic"}, "volume_above_measured_percent": -1.4}, {"method": "vdW-DF2, among collinear orders", "program": "VASP 6.6.1", "values": {"magnetic order": "antiferromagnetic"}, "volume_above_measured_percent": 8.0}, {"method": "vdW-DF3-opt2, among collinear orders", "program": "VASP 6.6.1", "values": {"magnetic order": "antiferromagnetic"}, "volume_above_measured_percent": -0.5}], "meta-GGAs": [{"method": "LAK, among collinear orders", "program": "VASP 6.6.1", "caution": "Some of these results are doubtful; see the notes after them.", "values": {"magnetic order": "antiferromagnetic"}, "volume_above_measured_percent": 3.0, "notes_on_the_results": {"notes": ["The order that is lowest in the list has no final run to set against this one, so the pattern of the opposed spins is in doubt."]}}, {"method": "r²SCAN+D3, among collinear orders", "program": "our DFT code", "qualified_as": {"magnetic order": "undecided"}, "values": {"magnetic order": "antiferromagnetic"}, "volume_above_measured_percent": -1.0, "vCPU_hours": 2.5, "longest_run": "Our DFT code, r²SCAN+D3 single point with band energies (16 atoms, 320 k-points, bands at 187 k-points, spin-polarised): 2.4 min on 16 vCPUs (Intel Xeon)"}, {"method": "r²SCAN+D4, among collinear orders", "program": "our DFT code", "qualified_as": {"magnetic order": "undecided"}, "values": {"magnetic order": "antiferromagnetic"}, "volume_above_measured_percent": -0.2, "vCPU_hours": 1.9, "longest_run": "Our DFT code, r²SCAN+D4 single point with band energies (16 atoms, 320 k-points, bands at 187 k-points, spin-polarised): 75 s on 16 vCPUs (Intel Xeon)"}, {"method": "r²SCAN+rVV10, among collinear orders", "program": "our DFT code", "qualified_as": {"magnetic order": "undecided"}, "values": {"magnetic order": "antiferromagnetic"}, "volume_above_measured_percent": -0.2, "vCPU_hours": 2.4, "longest_run": "Our DFT code, r²SCAN+rVV10 single point (16 atoms, 320 k-points, spin-polarised): 1.7 min on 16 vCPUs (AMD EPYC)"}, {"method": "r²SCAN, among collinear orders", "program": "our DFT code", "qualified_as": {"magnetic order": "undecided"}, "values": {"magnetic order": "antiferromagnetic"}, "volume_above_measured_percent": 0.8, "vCPU_hours": 1.5, "longest_run": "Our DFT code, r²SCAN single point with band energies (16 atoms, 320 k-points, bands at 187 k-points, spin-polarised): 42 s on 16 vCPUs (AMD EPYC)"}, {"method": "r²SCAN, among collinear orders", "program": "VASP 6.6.1", "qualified_as": {"magnetic order": "undecided"}, "values": {"magnetic order": "ferromagnetic"}, "volume_above_measured_percent": 0.6}, {"method": "r²SCAN, among collinear orders", "program": "ABINIT 10.8.3", "qualified_as": {"magnetic order": "undecided"}, "values": {"magnetic order": "ferromagnetic"}, "volume_above_measured_percent": 1.1}], "hybrid functionals": [{"method": "B3LYP, among a few collinear orders from r²SCAN's search", "program": "our DFT code", "qualified_as": {"magnetic order": "undecided"}, "values": {"magnetic order": "antiferromagnetic"}, "volume_above_measured_percent": 3.9, "vCPU_hours": 41, "longest_run": "Our DFT code, B3LYP relaxation (16 atoms, 63 k-points, spin-polarised, 6 steps): 48 min on 32 vCPUs (Intel Xeon)"}, {"method": "HSE06+D3, among a few collinear orders from r²SCAN's search", "program": "our DFT code", "qualified_as": {"magnetic order": "undecided"}, "values": {"magnetic order": "antiferromagnetic"}, "volume_above_measured_percent": -4.5, "vCPU_hours": 34, "longest_run": "Our DFT code, HSE06+D3 relaxation (16 atoms, 63 k-points, spin-polarised, 6 steps): 75 min on 16 vCPUs (Intel Xeon)"}, {"method": "HSE06, among a few collinear orders from r²SCAN's search", "program": "our DFT code", "qualified_as": {"magnetic order": "undecided"}, "values": {"magnetic order": "ferromagnetic"}, "volume_above_measured_percent": 0.7, "vCPU_hours": 26, "longest_run": "Our DFT code, HSE06 relaxation (16 atoms, 63 k-points, spin-polarised, 5 steps): 29 min on 32 vCPUs (Intel Xeon)"}, {"method": "HSEsol, among a few collinear orders from r²SCAN's search", "program": "our DFT code", "qualified_as": {"magnetic order": "undecided"}, "values": {"magnetic order": "ferromagnetic"}, "volume_above_measured_percent": -1.7, "vCPU_hours": 20, "longest_run": "Our DFT code, HSEsol relaxation (16 atoms, 63 k-points, spin-polarised, 5 steps): 17 min on 32 vCPUs (AMD EPYC)"}, {"method": "PBE0, among a few collinear orders from r²SCAN's search", "program": "our DFT code", "qualified_as": {"magnetic order": "undecided"}, "values": {"magnetic order": "antiferromagnetic"}, "volume_above_measured_percent": 0.5, "vCPU_hours": 36, "longest_run": "Our DFT code, PBE0 relaxation (8 atoms, 126 k-points, spin-polarised, 6 steps): 32 min on 16 vCPUs (Intel Xeon)"}, {"method": "r²SCAN0, among a few collinear orders from r²SCAN's search", "program": "our DFT code", "qualified_as": {"magnetic order": "undecided"}, "values": {"magnetic order": "ferromagnetic"}, "volume_above_measured_percent": 0.7, "vCPU_hours": 31, "longest_run": "Our DFT code, r²SCAN0 relaxation (8 atoms, 126 k-points, spin-polarised, 5 steps): 25 min on 16 vCPUs (Intel Xeon)"}, {"method": "r²SCANh, among a few collinear orders from r²SCAN's search", "program": "our DFT code", "qualified_as": {"magnetic order": "undecided"}, "values": {"magnetic order": "antiferromagnetic"}, "volume_above_measured_percent": 0.9, "vCPU_hours": 39, "longest_run": "Our DFT code, r²SCANh relaxation (16 atoms, 63 k-points, spin-polarised, 5 steps): 41 min on 32 vCPUs (Intel Xeon)"}]}, "without_a_value": [{"methods": ["SCAN in VASP"], "why": "Our set-up doesn't run it."}, {"methods": ["revTPSS in VASP"], "why": "Our set-up doesn't run it."}, {"methods": ["MS2 in VASP"], "why": "Our set-up doesn't run it."}, {"methods": ["r²SCAN-L in VASP"], "why": "Our set-up doesn't run it."}, {"methods": ["OFR2 in VASP"], "why": "Our set-up doesn't run it."}]}